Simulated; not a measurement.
{"formula": "PbCO3", "space_group": "Pnma", "property": "cell", "units": {"volume": "Å³ per atom", "a": "Å", "b": "Å", "c": "Å"}, "notes": ["The measured volume is a single paper's, mostly at room temperature, and other papers' can differ from it by 1 or 2%.", "A calculated cell leaves out zero-point and thermal expansion, unless its method names them.", "The starting structure is a measured one from the Crystallography Open Database, with 20 atoms in the primitive cell.", "A method without structure_from relaxed the crystal itself. Its time sums all of its runs on this crystal, with any search of magnetic orders. A method with structure_from starts from that ground state, whose runs its time leaves out, and so does one with relaxed_again_from, which then relaxes the crystal by its own method. Runs on elements and free atoms, which many crystals share, are mostly left out too. Machines differ, so like runs' times can differ severalfold. K-points are counted before symmetry."], "measured": [{"quantity": "volume", "value": 13.5, "conditions": "at an unlisted temperature", "source": "Chevrier et al., Zeitschrift für Kristallographie, 1992; COD 9008411"}, {"quantity": "a", "value": 6.141, "conditions": "at an unlisted temperature", "source": "Chevrier et al., Zeitschrift für Kristallographie, 1992; COD 9008411"}, {"quantity": "b", "value": 5.179, "conditions": "at an unlisted temperature", "source": "Chevrier et al., Zeitschrift für Kristallographie, 1992; COD 9008411"}, {"quantity": "c", "value": 8.492, "conditions": "at an unlisted temperature", "source": "Chevrier et al., Zeitschrift für Kristallographie, 1992; COD 9008411"}], "calculated": {"learned potentials": [{"method": "MACE-MPA-0 (a learned potential that was trained on PBE), at its own relaxed structure and not DFT's", "program": "UPET 0.3.1; MACE 0.3.16; ASE 3.30", "calculation": "a look by learned potentials", "values": {"volume": 14.36}, "minus_measured": {"volume": 0.86}, "vCPU_hours": 0.47, "longest_run": "The learned potentials MACE-MPA-0, PET-MAD, PET-OMat and PET-OMATPES, relaxation in each (28 atoms): 66 s on 4 vCPUs (AMD EPYC)", "time_is_shared_with": ["PET-MAD", "PET-OMATPES", "PET-OMat"]}, {"method": "PET-MAD (a learned potential that was trained on r²SCAN), at its own relaxed structure and not DFT's", "program": "UPET 0.3.1; MACE 0.3.16; ASE 3.30", "calculation": "a look by learned potentials", "values": {"volume": 13.57}, "minus_measured": {"volume": 0.07}, "vCPU_hours": 0.47, "longest_run": "The learned potentials MACE-MPA-0, PET-MAD, PET-OMat and PET-OMATPES, relaxation in each (28 atoms): 66 s on 4 vCPUs (AMD EPYC)", "time_is_shared_with": ["PET-OMATPES", "PET-OMat", "MACE-MPA-0"]}, {"method": "PET-OMat (a learned potential that was trained on PBE), at its own relaxed structure and not DFT's", "program": "UPET 0.3.1; MACE 0.3.16; ASE 3.30", "calculation": "a look by learned potentials", "values": {"volume": 14.04}, "minus_measured": {"volume": 0.54}, "vCPU_hours": 0.47, "longest_run": "The learned potentials MACE-MPA-0, PET-MAD, PET-OMat and PET-OMATPES, relaxation in each (28 atoms): 66 s on 4 vCPUs (AMD EPYC)", "time_is_shared_with": ["PET-MAD", "PET-OMATPES", "MACE-MPA-0"]}, {"method": "PET-OMATPES (a learned potential that was trained on r²SCAN), at its own relaxed structure and not DFT's", "program": "UPET 0.3.1; MACE 0.3.16; ASE 3.30", "calculation": "a look by learned potentials", "values": {"volume": 13.41}, "minus_measured": {"volume": -0.09}, "vCPU_hours": 0.47, "longest_run": "The learned potentials MACE-MPA-0, PET-MAD, PET-OMat and PET-OMATPES, relaxation in each (28 atoms): 66 s on 4 vCPUs (AMD EPYC)", "time_is_shared_with": ["PET-MAD", "PET-OMat", "MACE-MPA-0"]}], "the local density approximation": [{"method": "LDA", "program": "our DFT code", "values": {"volume": 12.7, "a": 5.897, "b": 5.102, "c": 8.44}, "minus_measured": {"volume": -0.8, "a": -0.244, "b": -0.077, "c": -0.052}, "volume_above_measured_percent": -6.0, "vCPU_hours": 0.092, "longest_run": "Our DFT code, LDA relaxation (20 atoms, 36 k-points, 10 steps): 22 s on 4 vCPUs (Intel Xeon)"}], "GGAs": [{"method": "AM05", "program": "VASP 6.6.1", "values": {"volume": 13.62, "a": 6.196, "b": 5.178, "c": 8.491}, "minus_measured": {"volume": 0.12, "a": 0.055, "b": -0.001, "c": -0.001}, "volume_above_measured_percent": 0.9}, {"method": "BLYP", "program": "our DFT code", "values": {"volume": 14.74, "a": 6.445, "b": 5.291, "c": 8.642}, "minus_measured": {"volume": 1.24, "a": 0.304, "b": 0.112, "c": 0.15}, "volume_above_measured_percent": 9.1, "vCPU_hours": 0.09, "longest_run": "Our DFT code, BLYP relaxation (20 atoms, 36 k-points, 10 steps): 18 s on 4 vCPUs (Intel Xeon)"}, {"method": "PBE", "program": "VASP 6.6.1", "values": {"volume": 14.13, "a": 6.311, "b": 5.233, "c": 8.56}, "minus_measured": {"volume": 0.63, "a": 0.17, "b": 0.054, "c": 0.068}, "volume_above_measured_percent": 4.7}, {"method": "PBE", "program": "our DFT code", "values": {"volume": 14.13, "a": 6.307, "b": 5.234, "c": 8.563}, "minus_measured": {"volume": 0.63, "a": 0.166, "b": 0.055, "c": 0.071}, "volume_above_measured_percent": 4.6, "vCPU_hours": 0.098, "longest_run": "Our DFT code, PBE relaxation (20 atoms, 36 k-points, 10 steps): 20 s on 4 vCPUs (Intel Xeon)"}, {"method": "PBEsol", "program": "our DFT code", "values": {"volume": 13.32, "a": 6.086, "b": 5.159, "c": 8.487}, "minus_measured": {"volume": -0.18, "a": -0.055, "b": -0.02, "c": -0.005}, "volume_above_measured_percent": -1.3, "vCPU_hours": 0.11, "longest_run": "Our DFT code, PBEsol relaxation (20 atoms, 36 k-points, 9 steps): 21 s on 4 vCPUs (Intel Xeon)"}, {"method": "PBEsol", "program": "VASP 6.6.1", "values": {"volume": 13.34, "a": 6.093, "b": 5.16, "c": 8.488}, "minus_measured": {"volume": -0.16, "a": -0.048, "b": -0.019, "c": -0.004}, "volume_above_measured_percent": -1.2}, {"method": "revPBE", "program": "our DFT code", "values": {"volume": 14.83, "a": 6.515, "b": 5.295, "c": 8.597}, "minus_measured": {"volume": 1.33, "a": 0.374, "b": 0.116, "c": 0.105}, "volume_above_measured_percent": 9.8, "vCPU_hours": 0.14, "longest_run": "Our DFT code, revPBE relaxation (20 atoms, 36 k-points, 11 steps): 26 s on 4 vCPUs (Intel Xeon)"}, {"method": "RPBE", "program": "our DFT code", "values": {"volume": 15.3, "a": 6.644, "b": 5.322, "c": 8.656}, "minus_measured": {"volume": 1.8, "a": 0.503, "b": 0.143, "c": 0.164}, "volume_above_measured_percent": 13.3, "vCPU_hours": 0.13, "longest_run": "Our DFT code, RPBE relaxation (20 atoms, 36 k-points, 13 steps): 25 s on 4 vCPUs (Intel Xeon)"}], "GGAs with dispersion forces": [{"method": "BEEF-vdW", "program": "VASP 6.6.1", "values": {"volume": 14.42, "a": 6.367, "b": 5.277, "c": 8.582}, "minus_measured": {"volume": 0.92, "a": 0.226, "b": 0.098, "c": 0.09}, "volume_above_measured_percent": 6.8}, {"method": "optB86b-vdW", "program": "VASP 6.6.1", "values": {"volume": 13.49, "a": 6.08, "b": 5.208, "c": 8.52}, "minus_measured": {"volume": -0.01, "a": -0.061, "b": 0.029, "c": 0.028}, "volume_above_measured_percent": -0.1}, {"method": "optB88-vdW", "program": "VASP 6.6.1", "values": {"volume": 13.63, "a": 6.112, "b": 5.223, "c": 8.539}, "minus_measured": {"volume": 0.13, "a": -0.029, "b": 0.044, "c": 0.047}, "volume_above_measured_percent": 0.9}, {"method": "PBE+D3", "program": "our DFT code", "caution": "Some of these results are doubtful; see the notes after them.", "values": {"volume": 14.21, "a": 6.25, "b": 5.26, "c": 8.647}, "minus_measured": {"volume": 0.71, "a": 0.109, "b": 0.081, "c": 0.155}, "volume_above_measured_percent": 5.2, "vCPU_hours": 0.097, "longest_run": "Our DFT code, PBE+D3 relaxation (20 atoms, 36 k-points, 13 steps): 23 s on 4 vCPUs (Intel Xeon)", "notes_on_the_results": {"notes": ["D3's coefficients change steeply with this crystal's size, which may have given it a false cell, energy, modulus or magnetic order."]}}, {"method": "rev-vdW-DF2", "program": "VASP 6.6.1", "values": {"volume": 13.57, "a": 6.103, "b": 5.21, "c": 8.532}, "minus_measured": {"volume": 0.07, "a": -0.038, "b": 0.031, "c": 0.04}, "volume_above_measured_percent": 0.5}, {"method": "revPBE+D3", "program": "our DFT code", "caution": "Some of these results are doubtful; see the notes after them.", "values": {"volume": 14.35, "a": 6.244, "b": 5.293, "c": 8.684}, "minus_measured": {"volume": 0.85, "a": 0.103, "b": 0.114, "c": 0.192}, "volume_above_measured_percent": 6.3, "vCPU_hours": 0.11, "longest_run": "Our DFT code, revPBE+D3 relaxation (20 atoms, 36 k-points, 11 steps): 19 s on 4 vCPUs (Intel Xeon)", "notes_on_the_results": {"notes": ["D3's coefficients change steeply with this crystal's size, which may have given it a false cell, energy, modulus or magnetic order."]}}, {"method": "rVV10", "program": "VASP 6.6.1", "values": {"volume": 13.81, "a": 6.143, "b": 5.235, "c": 8.586}, "minus_measured": {"volume": 0.31, "a": 0.002, "b": 0.056, "c": 0.094}, "volume_above_measured_percent": 2.2}, {"method": "vdW-DF-cx", "program": "VASP 6.6.1", "values": {"volume": 13.35, "a": 6.049, "b": 5.193, "c": 8.502}, "minus_measured": {"volume": -0.15, "a": -0.092, "b": 0.014, "c": 0.01}, "volume_above_measured_percent": -1.1}, {"method": "vdW-DF2", "program": "VASP 6.6.1", "values": {"volume": 14.63, "a": 6.338, "b": 5.315, "c": 8.684}, "minus_measured": {"volume": 1.13, "a": 0.197, "b": 0.136, "c": 0.192}, "volume_above_measured_percent": 8.3}, {"method": "vdW-DF3-opt2", "program": "VASP 6.6.1", "values": {"volume": 13.46, "a": 6.073, "b": 5.201, "c": 8.526}, "minus_measured": {"volume": -0.04, "a": -0.068, "b": 0.022, "c": 0.034}, "volume_above_measured_percent": -0.3}], "meta-GGAs": [{"method": "LAK", "program": "VASP 6.6.1", "values": {"volume": 13.98, "a": 6.191, "b": 5.225, "c": 8.646}, "minus_measured": {"volume": 0.48, "a": 0.05, "b": 0.046, "c": 0.154}, "volume_above_measured_percent": 3.6}, {"method": "MS2", "program": "VASP 6.6.1", "values": {"volume": 13.41, "a": 6.122, "b": 5.161, "c": 8.487}, "minus_measured": {"volume": -0.09, "a": -0.019, "b": -0.018, "c": -0.005}, "volume_above_measured_percent": -0.7}, {"method": "revTPSS", "program": "VASP 6.6.1", "values": {"volume": 13.6, "a": 6.136, "b": 5.186, "c": 8.549}, "minus_measured": {"volume": 0.1, "a": -0.005, "b": 0.007, "c": 0.057}, "volume_above_measured_percent": 0.7}, {"method": "r²SCAN", "program": "our DFT code", "values": {"volume": 13.49, "a": 6.095, "b": 5.189, "c": 8.529}, "minus_measured": {"volume": -0.01, "a": -0.046, "b": 0.01, "c": 0.037}, "volume_above_measured_percent": -0.1, "vCPU_hours": 0.16, "longest_run": "Our DFT code, r²SCAN relaxation (20 atoms, 36 k-points, 9 steps): 25 s on 4 vCPUs (Intel Xeon)"}, {"method": "r²SCAN", "program": "VASP 6.6.1", "values": {"volume": 13.5, "a": 6.107, "b": 5.19, "c": 8.52}, "minus_measured": {"volume": 0.0, "a": -0.034, "b": 0.011, "c": 0.028}, "volume_above_measured_percent": 0.0}, {"method": "r²SCAN", "program": "ABINIT 10.8.3", "values": {"volume": 13.52, "a": 6.099, "b": 5.188, "c": 8.548}, "minus_measured": {"volume": 0.02, "a": -0.042, "b": 0.009, "c": 0.056}, "volume_above_measured_percent": 0.1}, {"method": "r²SCAN+D3", "program": "our DFT code", "values": {"volume": 13.34, "a": 6.035, "b": 5.183, "c": 8.53}, "minus_measured": {"volume": -0.16, "a": -0.106, "b": 0.004, "c": 0.038}, "volume_above_measured_percent": -1.2, "vCPU_hours": 0.14, "longest_run": "Our DFT code, r²SCAN+D3 relaxation (20 atoms, 36 k-points, 10 steps): 28 s on 4 vCPUs (Intel Xeon)"}, {"method": "r²SCAN+D4", "program": "our DFT code", "values": {"volume": 13.33, "a": 6.042, "b": 5.181, "c": 8.519}, "minus_measured": {"volume": -0.17, "a": -0.099, "b": 0.002, "c": 0.027}, "volume_above_measured_percent": -1.3, "vCPU_hours": 0.14, "longest_run": "Our DFT code, r²SCAN+D4 relaxation (20 atoms, 36 k-points, 10 steps): 23 s on 4 vCPUs (Intel Xeon)"}, {"method": "r²SCAN+rVV10", "program": "our DFT code", "values": {"volume": 13.19, "a": 5.989, "b": 5.174, "c": 8.515}, "minus_measured": {"volume": -0.31, "a": -0.152, "b": -0.005, "c": 0.023}, "volume_above_measured_percent": -2.3, "vCPU_hours": 0.2, "longest_run": "Our DFT code, r²SCAN+rVV10 relaxation (20 atoms, 150 k-points, 2 steps): 18 s on 16 vCPUs (Intel Xeon)"}, {"method": "SCAN", "program": "VASP 6.6.1", "values": {"volume": 13.37, "a": 6.076, "b": 5.179, "c": 8.497}, "minus_measured": {"volume": -0.13, "a": -0.065, "b": 0.0, "c": 0.005}, "volume_above_measured_percent": -1.0}], "hybrid functionals": [{"method": "B3LYP", "program": "our DFT code", "values": {"volume": 14.24, "a": 6.342, "b": 5.236, "c": 8.576}, "minus_measured": {"volume": 0.74, "a": 0.201, "b": 0.057, "c": 0.084}, "volume_above_measured_percent": 5.5, "vCPU_hours": 0.53, "longest_run": "Our DFT code, B3LYP relaxation (20 atoms, 18 k-points, 9 steps): 67 s on 16 vCPUs (Intel Xeon)"}, {"method": "HSE06", "program": "our DFT code", "values": {"volume": 13.75, "a": 6.235, "b": 5.189, "c": 8.502}, "minus_measured": {"volume": 0.25, "a": 0.094, "b": 0.01, "c": 0.01}, "volume_above_measured_percent": 1.8, "vCPU_hours": 0.55, "longest_run": "Our DFT code, HSE06 relaxation (20 atoms, 18 k-points, 9 steps): 61 s on 16 vCPUs (Intel Xeon)"}, {"method": "HSE06", "program": "VASP 6.6.1", "values": {"volume": 13.73, "a": 6.234, "b": 5.186, "c": 8.494}, "minus_measured": {"volume": 0.23, "a": 0.093, "b": 0.007, "c": 0.002}, "volume_above_measured_percent": 1.7}, {"method": "HSE06+D3", "program": "our DFT code", "caution": "Some of these results are doubtful; see the notes after them.", "values": {"volume": 13.4, "a": 6.093, "b": 5.171, "c": 8.506}, "minus_measured": {"volume": -0.1, "a": -0.048, "b": -0.008, "c": 0.014}, "volume_above_measured_percent": -0.8, "vCPU_hours": 0.44, "longest_run": "Our DFT code, HSE06+D3 relaxation (20 atoms, 18 k-points, 7 steps): 31 s on 16 vCPUs (AMD EPYC)", "notes_on_the_results": {"notes": ["D3's coefficients change steeply with this crystal's size, which may have given it a false cell, energy, modulus or magnetic order."]}}, {"method": "HSEsol", "program": "our DFT code", "values": {"volume": 13.18, "a": 6.071, "b": 5.135, "c": 8.453}, "minus_measured": {"volume": -0.32, "a": -0.07, "b": -0.044, "c": -0.039}, "volume_above_measured_percent": -2.4, "vCPU_hours": 1.0, "longest_run": "Our DFT code, HSEsol relaxation (20 atoms, 18 k-points, 8 steps): 2.8 min on 16 vCPUs (AMD EPYC)"}, {"method": "PBE0", "program": "our DFT code", "values": {"volume": 13.72, "a": 6.222, "b": 5.186, "c": 8.505}, "minus_measured": {"volume": 0.22, "a": 0.081, "b": 0.007, "c": 0.013}, "volume_above_measured_percent": 1.6, "vCPU_hours": 0.47, "longest_run": "Our DFT code, PBE0 relaxation (20 atoms, 18 k-points, 9 steps): 53 s on 16 vCPUs (AMD EPYC)"}, {"method": "r²SCAN0", "program": "our DFT code", "values": {"volume": 13.35, "a": 6.083, "b": 5.164, "c": 8.501}, "minus_measured": {"volume": -0.15, "a": -0.058, "b": -0.015, "c": 0.009}, "volume_above_measured_percent": -1.1, "vCPU_hours": 0.46, "longest_run": "Our DFT code, r²SCAN0 relaxation (20 atoms, 18 k-points, 8 steps): 47 s on 16 vCPUs (AMD EPYC)"}, {"method": "r²SCANh", "program": "our DFT code", "values": {"volume": 13.43, "a": 6.094, "b": 5.178, "c": 8.512}, "minus_measured": {"volume": -0.07, "a": -0.047, "b": -0.001, "c": 0.02}, "volume_above_measured_percent": -0.6, "vCPU_hours": 0.36, "longest_run": "Our DFT code, r²SCANh relaxation (20 atoms, 18 k-points, 6 steps): 26 s on 16 vCPUs (AMD EPYC)"}]}, "without_a_value": [{"methods": ["r²SCAN-L in VASP"], "why": "Our set-up doesn't run it."}, {"methods": ["OFR2 in VASP"], "why": "Our set-up doesn't run it."}]}